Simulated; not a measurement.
{"formula": "NaF", "space_group": "Fm-3m", "property": "sound and Debye temperature", "units": {"transverse speed of sound": "km/s", "Debye temperature": "K"}, "notes": ["The starting structure is a measured one from the Crystallography Open Database, with 2 atoms in the primitive cell.", "A method without structure_from relaxed the crystal itself. Its time sums all of its runs on this crystal, with any search of magnetic orders. A method with structure_from starts from that ground state, whose runs its time leaves out, and so does one with relaxed_again_from, which then relaxes the crystal by its own method. Runs on elements and free atoms, which many crystals share, are mostly left out too. Machines differ, so like runs' times can differ severalfold. K-points are counted before symmetry."], "measured": [{"quantity": "transverse speed of sound", "value": 3.33, "conditions": "at 298 K", "source": "quoted by Belomestnykh, 2004"}, {"quantity": "Debye temperature", "value": 492, "conditions": "from elastic constants at 4.2 K", "source": "Lewis et al., Physical Review, 1967"}], "calculated": {"the local density approximation": [{"method": "LDA, from the elastic constants", "program": "our DFT code", "structure_from": "LDA", "calculation": "Christoffel's equation for sound", "values": {"transverse speed of sound": 3.51, "Debye temperature": 510}, "minus_measured": {"transverse speed of sound": 0.18, "Debye temperature": 18}, "vCPU_hours": 0.0022, "longest_run": "Our DFT code, LDA relaxation in a fixed cell for the elastic constants (2 atoms, 9×9×9 k-mesh, 1 step): 1 s on 4 vCPUs (Intel Xeon)"}], "GGAs": [{"method": "AM05, from the elastic constants", "program": "VASP 6.6.1", "structure_from": "AM05", "calculation": "Christoffel's equation for sound", "values": {"transverse speed of sound": 3.32, "Debye temperature": 466}, "minus_measured": {"transverse speed of sound": -0.01, "Debye temperature": -26}}, {"method": "BLYP, from the elastic constants", "program": "our DFT code", "structure_from": "BLYP", "calculation": "Christoffel's equation for sound", "values": {"transverse speed of sound": 3.33, "Debye temperature": 465}, "minus_measured": {"transverse speed of sound": 0.0, "Debye temperature": -27}, "vCPU_hours": 0.0022, "longest_run": "Our DFT code, BLYP relaxation in a fixed cell for the elastic constants (2 atoms, 9×9×9 k-mesh, 1 step): 1 s on 4 vCPUs (Intel Xeon)"}, {"method": "PBE, from the elastic constants", "program": "our DFT code", "structure_from": "PBE", "calculation": "Christoffel's equation for sound", "values": {"transverse speed of sound": 3.32, "Debye temperature": 465}, "minus_measured": {"transverse speed of sound": -0.01, "Debye temperature": -27}, "vCPU_hours": 0.0022, "longest_run": "Our DFT code, PBE relaxation in a fixed cell for the elastic constants (2 atoms, 9×9×9 k-mesh, 1 step): 1 s on 4 vCPUs (Intel Xeon)"}, {"method": "PBEsol, from the elastic constants", "program": "our DFT code", "structure_from": "PBEsol", "calculation": "Christoffel's equation for sound", "values": {"transverse speed of sound": 3.36, "Debye temperature": 477}, "minus_measured": {"transverse speed of sound": 0.03, "Debye temperature": -15}, "vCPU_hours": 0.0044, "longest_run": "Our DFT code, PBEsol relaxation in a fixed cell for the elastic constants (2 atoms, 9×9×9 k-mesh, 1 step): 3 s on 4 vCPUs (Intel Xeon)"}, {"method": "revPBE, from the elastic constants", "program": "our DFT code", "structure_from": "revPBE", "calculation": "Christoffel's equation for sound", "values": {"transverse speed of sound": 3.2, "Debye temperature": 439}, "minus_measured": {"transverse speed of sound": -0.13, "Debye temperature": -53}, "vCPU_hours": 0.0022, "longest_run": "Our DFT code, revPBE relaxation in a fixed cell for the elastic constants (2 atoms, 9×9×9 k-mesh, 1 step): 1 s on 4 vCPUs (Intel Xeon)"}, {"method": "RPBE, from the elastic constants", "program": "our DFT code", "structure_from": "RPBE", "calculation": "Christoffel's equation for sound", "values": {"transverse speed of sound": 3.2, "Debye temperature": 438}, "minus_measured": {"transverse speed of sound": -0.13, "Debye temperature": -54}, "vCPU_hours": 0.0022, "longest_run": "Our DFT code, RPBE relaxation in a fixed cell for the elastic constants (2 atoms, 9×9×9 k-mesh, 1 step): 1 s on 4 vCPUs (Intel Xeon)"}], "GGAs with dispersion forces": [{"method": "BEEF-vdW, from the elastic constants", "program": "VASP 6.6.1", "structure_from": "BEEF-vdW", "calculation": "Christoffel's equation for sound", "values": {"transverse speed of sound": 3.47, "Debye temperature": 482}, "minus_measured": {"transverse speed of sound": 0.14, "Debye temperature": -10}}, {"method": "optB86b-vdW, from the elastic constants", "program": "VASP 6.6.1", "structure_from": "optB86b-vdW", "calculation": "Christoffel's equation for sound", "values": {"transverse speed of sound": 3.44, "Debye temperature": 485}, "minus_measured": {"transverse speed of sound": 0.11, "Debye temperature": -7}}, {"method": "optB88-vdW, from the elastic constants", "program": "VASP 6.6.1", "structure_from": "optB88-vdW", "calculation": "Christoffel's equation for sound", "values": {"transverse speed of sound": 3.47, "Debye temperature": 491}, "minus_measured": {"transverse speed of sound": 0.14, "Debye temperature": -1}}, {"method": "PBE+D3, from the elastic constants", "program": "our DFT code", "structure_from": "PBE+D3", "calculation": "Christoffel's equation for sound", "values": {"transverse speed of sound": 3.41, "Debye temperature": 484}, "minus_measured": {"transverse speed of sound": 0.08, "Debye temperature": -8}, "vCPU_hours": 0.0022, "longest_run": "Our DFT code, PBE+D3 relaxation in a fixed cell for the elastic constants (2 atoms, 9×9×9 k-mesh, 1 step): 1 s on 4 vCPUs (Intel Xeon)"}, {"method": "rev-vdW-DF2, from the elastic constants", "program": "VASP 6.6.1", "structure_from": "rev-vdW-DF2", "calculation": "Christoffel's equation for sound", "values": {"transverse speed of sound": 3.44, "Debye temperature": 485}, "minus_measured": {"transverse speed of sound": 0.11, "Debye temperature": -7}}, {"method": "revPBE+D3, from the elastic constants", "program": "our DFT code", "structure_from": "revPBE+D3", "calculation": "Christoffel's equation for sound", "values": {"transverse speed of sound": 3.38, "Debye temperature": 474}, "minus_measured": {"transverse speed of sound": 0.05, "Debye temperature": -18}, "vCPU_hours": 0.0022, "longest_run": "Our DFT code, revPBE+D3 relaxation in a fixed cell for the elastic constants (2 atoms, 9×9×9 k-mesh, 1 step): 1 s on 4 vCPUs (Intel Xeon)"}, {"method": "rVV10, from the elastic constants", "program": "VASP 6.6.1", "structure_from": "rVV10", "calculation": "Christoffel's equation for sound", "values": {"transverse speed of sound": 3.46, "Debye temperature": 489}, "minus_measured": {"transverse speed of sound": 0.13, "Debye temperature": -3}}, {"method": "vdW-DF-cx, from the elastic constants", "program": "VASP 6.6.1", "structure_from": "vdW-DF-cx", "calculation": "Christoffel's equation for sound", "values": {"transverse speed of sound": 3.38, "Debye temperature": 474}, "minus_measured": {"transverse speed of sound": 0.05, "Debye temperature": -18}}, {"method": "vdW-DF2, from the elastic constants", "program": "VASP 6.6.1", "structure_from": "vdW-DF2", "calculation": "Christoffel's equation for sound", "values": {"transverse speed of sound": 3.47, "Debye temperature": 488}, "minus_measured": {"transverse speed of sound": 0.14, "Debye temperature": -4}}, {"method": "vdW-DF3-opt2, from the elastic constants", "program": "VASP 6.6.1", "structure_from": "vdW-DF3-opt2", "calculation": "Christoffel's equation for sound", "values": {"transverse speed of sound": 3.46, "Debye temperature": 491}, "minus_measured": {"transverse speed of sound": 0.13, "Debye temperature": -1}}], "meta-GGAs": [{"method": "LAK, from the elastic constants", "program": "VASP 6.6.1", "structure_from": "LAK", "calculation": "Christoffel's equation for sound", "values": {"transverse speed of sound": 3.53, "Debye temperature": 507}, "minus_measured": {"transverse speed of sound": 0.2, "Debye temperature": 15}}, {"method": "MS2, from the elastic constants", "program": "VASP 6.6.1", "structure_from": "MS2", "calculation": "Christoffel's equation for sound", "values": {"transverse speed of sound": 3.43, "Debye temperature": 489}, "minus_measured": {"transverse speed of sound": 0.1, "Debye temperature": -3}}, {"method": "OFR2, from the elastic constants", "program": "VASP 6.6.1", "structure_from": "OFR2", "calculation": "Christoffel's equation for sound", "values": {"transverse speed of sound": 3.52, "Debye temperature": 502}, "minus_measured": {"transverse speed of sound": 0.19, "Debye temperature": 10}}, {"method": "revTPSS, from the elastic constants", "program": "VASP 6.6.1", "structure_from": "revTPSS", "calculation": "Christoffel's equation for sound", "values": {"transverse speed of sound": 3.37, "Debye temperature": 475}, "minus_measured": {"transverse speed of sound": 0.04, "Debye temperature": -17}}, {"method": "r²SCAN+D3, from the elastic constants", "program": "our DFT code", "structure_from": "r²SCAN+D3", "calculation": "Christoffel's equation for sound", "values": {"transverse speed of sound": 3.56, "Debye temperature": 511}, "minus_measured": {"transverse speed of sound": 0.23, "Debye temperature": 19}, "vCPU_hours": 0.011, "longest_run": "Our DFT code, r²SCAN+D3 relaxation in a fixed cell for the elastic constants (2 atoms, 9×9×9 k-mesh, 1 step): 5 s on 4 vCPUs (Intel Xeon)"}, {"method": "r²SCAN+D4, from the elastic constants", "program": "our DFT code", "structure_from": "r²SCAN+D4", "calculation": "Christoffel's equation for sound", "values": {"transverse speed of sound": 3.53, "Debye temperature": 504}, "minus_measured": {"transverse speed of sound": 0.2, "Debye temperature": 12}, "vCPU_hours": 0.0067, "longest_run": "Our DFT code, r²SCAN+D4 relaxation in a fixed cell for the elastic constants (2 atoms, 9×9×9 k-mesh, 1 step): 2 s on 4 vCPUs (Intel Xeon)"}, {"method": "r²SCAN+rVV10, from the elastic constants", "program": "our DFT code", "structure_from": "r²SCAN+rVV10", "calculation": "Christoffel's equation for sound", "values": {"transverse speed of sound": 3.55, "Debye temperature": 508}, "minus_measured": {"transverse speed of sound": 0.22, "Debye temperature": 16}, "vCPU_hours": 0.022, "longest_run": "Our DFT code, r²SCAN+rVV10 relaxation in a fixed cell for the elastic constants (2 atoms, 9×9×9 k-mesh, 1 step): 10 s on 4 vCPUs (Intel Xeon)"}, {"method": "r²SCAN, from the elastic constants", "program": "our DFT code", "structure_from": "r²SCAN", "calculation": "Christoffel's equation for sound", "values": {"transverse speed of sound": 3.51, "Debye temperature": 502}, "minus_measured": {"transverse speed of sound": 0.18, "Debye temperature": 10}, "vCPU_hours": 0.0078, "longest_run": "Our DFT code, r²SCAN relaxation in a fixed cell for the elastic constants (2 atoms, 9×9×9 k-mesh, 1 step): 4 s on 4 vCPUs (AMD EPYC 9R45)"}, {"method": "r²SCAN, from the elastic constants", "program": "VASP 6.6.1", "structure_from": "r²SCAN", "calculation": "Christoffel's equation for sound", "values": {"transverse speed of sound": 3.54, "Debye temperature": 507}, "minus_measured": {"transverse speed of sound": 0.21, "Debye temperature": 15}}, {"method": "SCAN, from the elastic constants", "program": "VASP 6.6.1", "structure_from": "SCAN", "calculation": "Christoffel's equation for sound", "values": {"transverse speed of sound": 3.32, "Debye temperature": 476}, "minus_measured": {"transverse speed of sound": -0.01, "Debye temperature": -16}}], "hybrid functionals": [{"method": "B3LYP, from the polycrystal's moduli", "program": "our DFT code", "structure_from": "B3LYP", "calculation": "small strains in a hybrid", "notes": ["Our DFT code strained the relaxed crystal in B3LYP. Its stresses are corrected for a coarse k-mesh by runs of r²SCAN."], "values": {"Debye temperature": 487}, "minus_measured": {"Debye temperature": -5}, "vCPU_hours": 0.042, "longest_run": "Our DFT code, r²SCAN relaxation in a fixed cell for the elastic constants (2 atoms, 9×9×9 k-mesh, 1 step): 4 s on 4 vCPUs (AMD EPYC)"}, {"method": "HSE06+D3, from the polycrystal's moduli", "program": "our DFT code", "structure_from": "HSE06+D3", "calculation": "small strains in HSE06", "notes": ["Our DFT code strained the relaxed crystal in HSE06+D3. Its stresses are corrected for a coarse k-mesh by runs of r²SCAN+rVV10."], "values": {"Debye temperature": 514}, "minus_measured": {"Debye temperature": 22}, "vCPU_hours": 0.042, "longest_run": "Our DFT code, r²SCAN+rVV10 single point for the elastic constants (2 atoms, 9×9×9 k-mesh): 4 s on 4 vCPUs (Intel Xeon)"}, {"method": "HSE06, from the polycrystal's moduli", "program": "our DFT code", "structure_from": "HSE06", "calculation": "small strains in HSE06", "notes": ["Our DFT code strained the relaxed crystal in HSE06. Its stresses are corrected for a coarse k-mesh by runs of r²SCAN."], "values": {"Debye temperature": 485}, "minus_measured": {"Debye temperature": -7}, "vCPU_hours": 0.034, "longest_run": "Our DFT code, HSE06 relaxation in a fixed cell for the elastic constants (2 atoms, 5×5×5 k-mesh, 1 step): 3 s on 16 vCPUs (Intel Xeon)"}, {"method": "HSEsol, from the polycrystal's moduli", "program": "our DFT code", "structure_from": "HSEsol", "calculation": "small strains in a hybrid", "notes": ["Our DFT code strained the relaxed crystal in HSEsol. Its stresses are corrected for a coarse k-mesh by runs of r²SCAN."], "values": {"Debye temperature": 496}, "minus_measured": {"Debye temperature": 4}, "vCPU_hours": 0.041, "longest_run": "Our DFT code, HSEsol relaxation in a fixed cell for the elastic constants (2 atoms, 5×5×5 k-mesh, 1 step): 3 s on 16 vCPUs (AMD EPYC)"}, {"method": "PBE0, from the polycrystal's moduli", "program": "our DFT code", "structure_from": "PBE0", "calculation": "small strains in a hybrid", "notes": ["Our DFT code strained the relaxed crystal in PBE0. Its stresses are corrected for a coarse k-mesh by runs of r²SCAN."], "values": {"Debye temperature": 485}, "minus_measured": {"Debye temperature": -7}, "vCPU_hours": 0.044, "longest_run": "Our DFT code, r²SCAN relaxation in a fixed cell for the elastic constants (2 atoms, 9×9×9 k-mesh, 1 step): 4 s on 4 vCPUs (AMD EPYC)"}, {"method": "r²SCAN0, from the polycrystal's moduli", "program": "our DFT code", "structure_from": "r²SCAN0", "calculation": "small strains in a hybrid", "notes": ["Our DFT code strained the relaxed crystal in r²SCAN0. Its stresses are corrected for a coarse k-mesh by runs of r²SCAN."], "values": {"Debye temperature": 514}, "minus_measured": {"Debye temperature": 22}, "vCPU_hours": 0.056, "longest_run": "Our DFT code, r²SCAN0 relaxation in a fixed cell for the elastic constants (2 atoms, 5×5×5 k-mesh, 1 step): 5 s on 16 vCPUs (Intel Xeon)"}, {"method": "r²SCANh, from the polycrystal's moduli", "program": "our DFT code", "structure_from": "r²SCANh", "calculation": "small strains in a hybrid", "notes": ["Our DFT code strained the relaxed crystal in r²SCANh. Its stresses are corrected for a coarse k-mesh by runs of r²SCAN."], "values": {"Debye temperature": 508}, "minus_measured": {"Debye temperature": 16}, "vCPU_hours": 0.049, "longest_run": "Our DFT code, r²SCAN relaxation in a fixed cell for the elastic constants (2 atoms, 9×9×9 k-mesh, 1 step): 4 s on 4 vCPUs (AMD EPYC)"}]}, "notes_on_the_results": {"notes_on_several_methods": [{"methods": ["LAK, from the elastic constants", "MS2, from the elastic constants", "OFR2, from the elastic constants", "revTPSS, from the elastic constants", "r²SCAN, from the elastic constants in VASP 6.6.1, on the structure from r²SCAN", "SCAN, from the elastic constants"]}]}}